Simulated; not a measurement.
{"formula": "Pd", "space_group": "Fm-3m", "property": "formation and cohesive energy", "units": {"cohesive energy": "eV per atom"}, "notes": ["A measured cohesive energy includes spin–orbit coupling, which usually lowers it, and which matters only with heavier elements. Zero-point motion, which a calculated one leaves out, lowers it too, unless that has been taken out.", "The measured volume is a single paper's, mostly at room temperature, and other papers' can differ from it by 1 or 2%.", "The starting structure is a measured one from the Crystallography Open Database, with 1 atom in the primitive cell.", "Each ground state has the lowest of a few collinear magnetic orders, which needn't be the real crystal's.", "A method without structure_from relaxed the crystal itself. Its time sums all of its runs on this crystal, with any search of magnetic orders. A method with structure_from starts from that ground state, whose runs its time leaves out, and so does one with relaxed_again_from, which then relaxes the crystal by its own method. Runs on elements and free atoms, which many crystals share, are mostly left out too. Machines differ, so like runs' times can differ severalfold. K-points are counted before symmetry."], "measured": [{"quantity": "cohesive energy", "value": 3.93, "conditions": "with the zero-point energy taken out", "source": "quoted by Jana and Śmiga, arXiv:2611.38481, 2026"}], "calculated": {"meta-GGAs": [{"method": "r²SCAN", "program": "our DFT code", "values": {"cohesive energy": 4.1}, "minus_measured": {"cohesive energy": 0.17}, "volume_above_measured_percent": 1.7, "magnetic_order": "ferromagnetic", "vCPU_hours": 0.1, "longest_run": "Our DFT code, r²SCAN relaxation (1 atom, 24×24×24 k-mesh, spin-polarised, 4 steps): 12 s on 4 vCPUs (AMD EPYC)"}, {"method": "r²SCAN", "program": "VASP 6.6.1", "values": {"cohesive energy": 4.09}, "minus_measured": {"cohesive energy": 0.16}, "volume_above_measured_percent": 2.0, "magnetic_order": "ferromagnetic"}, {"method": "r²SCAN+rVV10", "program": "our DFT code", "values": {"cohesive energy": 4.45}, "minus_measured": {"cohesive energy": 0.52}, "volume_above_measured_percent": 0.3, "magnetic_order": "ferromagnetic", "vCPU_hours": 0.12, "longest_run": "Our DFT code, r²SCAN+rVV10 relaxation (1 atom, 24×24×24 k-mesh, spin-polarised, 4 steps): 15 s on 4 vCPUs (AMD EPYC)"}]}}